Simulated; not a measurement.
{"formula": "NbS2Cl2", "space_group": "C2/m", "property": "cell", "units": {"volume": "Å³ per atom", "a": "Å", "b": "Å", "c": "Å", "β": "degrees"}, "notes": ["The measured volume is a single paper's, mostly at room temperature, and other papers' can differ from it by 1 or 2%.", "A calculated cell leaves out zero-point and thermal expansion, unless its method names them.", "The starting structure is a measured one from the Crystallography Open Database, with 10 atoms in the primitive cell.", "The measured cell has been carried to the calculated one's setting, which needn't be its paper's.", "A method without structure_from relaxed the crystal itself. Its time sums all of its runs on this crystal, with any search of magnetic orders. A method with structure_from starts from that ground state, whose runs its time leaves out, and so does one with relaxed_again_from, which then relaxes the crystal by its own method. Runs on elements and free atoms, which many crystals share, are mostly left out too. Machines differ, so like runs' times can differ severalfold. K-points are counted before symmetry."], "caution": "Some of these results are doubtful; see the notes after them.", "measured": [{"quantity": "volume", "value": 21.75, "conditions": "at an unlisted temperature", "source": "Rijnsdorp et al., Journal of Solid State Chemistry 30, 365, 1979; COD 1522781"}, {"quantity": "a", "value": 6.278, "conditions": "at an unlisted temperature", "source": "Rijnsdorp et al., Journal of Solid State Chemistry 30, 365, 1979; COD 1522781"}, {"quantity": "b", "value": 11.091, "conditions": "at an unlisted temperature", "source": "Rijnsdorp et al., Journal of Solid State Chemistry 30, 365, 1979; COD 1522781"}, {"quantity": "c", "value": 6.693, "conditions": "at an unlisted temperature", "source": "Rijnsdorp et al., Journal of Solid State Chemistry 30, 365, 1979; COD 1522781"}, {"quantity": "β", "value": 111.06, "conditions": "at an unlisted temperature", "source": "Rijnsdorp et al., Journal of Solid State Chemistry 30, 365, 1979; COD 1522781"}], "calculated": {"the local density approximation": [{"method": "LDA", "program": "our DFT code", "values": {"volume": 20.3, "a": 6.093, "b": 10.973, "c": 6.425, "β": 109.1}, "minus_measured": {"volume": -1.45, "a": -0.185, "b": -0.118, "c": -0.268, "β": -1.96}, "volume_above_measured_percent": -6.7, "vCPU_hours": 0.13, "longest_run": "Our DFT code, LDA single point with band energies (10 atoms, 60 k-points, bands at 119 k-points): 25 s on 4 vCPUs (AMD EPYC)"}], "GGAs": [{"method": "BLYP", "program": "our DFT code", "caution": "Some of these results are doubtful; see the notes after them.", "values": {"volume": 43.68}, "minus_measured": {"volume": 21.93}, "volume_above_measured_percent": 100.9, "vCPU_hours": 0.17, "longest_run": "Our DFT code, BLYP relaxation (10 atoms, 45 k-points, 30 steps): 71 s on 4 vCPUs (AMD EPYC)"}, {"method": "PBE", "program": "VASP 6.6.1", "caution": "Some of these results are doubtful; see the notes after them.", "values": {"volume": 26.49, "a": 6.363, "b": 11.185, "c": 7.997, "β": 111.44}, "minus_measured": {"volume": 4.74, "a": 0.085, "b": 0.094, "c": 1.304, "β": 0.38}, "volume_above_measured_percent": 21.8}, {"method": "PBE", "program": "our DFT code", "caution": "Some of these results are doubtful; see the notes after them.", "values": {"volume": 26.85, "a": 6.365, "b": 11.184, "c": 8.251, "β": 113.88}, "minus_measured": {"volume": 5.1, "a": 0.087, "b": 0.093, "c": 1.558, "β": 2.82}, "volume_above_measured_percent": 23.5, "vCPU_hours": 0.13, "longest_run": "Our DFT code, PBE single point with band energies (10 atoms, 40 k-points, bands at 109 k-points): 27 s on 4 vCPUs (AMD EPYC)"}, {"method": "PBEsol", "program": "our DFT code", "values": {"volume": 22.87, "a": 6.206, "b": 11.025, "c": 7.072, "β": 109.05}, "minus_measured": {"volume": 1.12, "a": -0.072, "b": -0.066, "c": 0.379, "β": -2.01}, "volume_above_measured_percent": 5.2, "vCPU_hours": 0.07, "longest_run": "Our DFT code, PBEsol relaxation (10 atoms, 45 k-points, 12 steps): 18 s on 4 vCPUs (AMD EPYC)"}, {"method": "PBEsol", "program": "VASP 6.6.1", "values": {"volume": 22.86, "a": 6.208, "b": 11.026, "c": 7.08, "β": 109.36}, "minus_measured": {"volume": 1.11, "a": -0.07, "b": -0.065, "c": 0.387, "β": -1.7}, "volume_above_measured_percent": 5.1}, {"method": "revPBE", "program": "our DFT code", "caution": "Some of these results are doubtful; see the notes after them.", "values": {"volume": 32.77, "a": 6.474, "b": 11.28, "c": 9.8, "β": 113.66}, "minus_measured": {"volume": 11.02, "a": 0.196, "b": 0.189, "c": 3.107, "β": 2.6}, "volume_above_measured_percent": 50.7, "vCPU_hours": 0.12, "longest_run": "Our DFT code, revPBE relaxation (10 atoms, 45 k-points, 23 steps): 46 s on 4 vCPUs (AMD EPYC)"}, {"method": "RPBE", "program": "our DFT code", "caution": "Some of these results are doubtful; see the notes after them.", "values": {"volume": 29.49, "a": 6.508, "b": 11.308, "c": 8.659, "β": 112.25}, "minus_measured": {"volume": 7.74, "a": 0.23, "b": 0.217, "c": 1.966, "β": 1.19}, "volume_above_measured_percent": 35.6, "vCPU_hours": 0.11, "longest_run": "Our DFT code, RPBE relaxation (10 atoms, 45 k-points, 14 steps): 26 s on 4 vCPUs (AMD EPYC)"}], "GGAs with dispersion forces": [{"method": "BEEF-vdW", "program": "VASP 6.6.1", "values": {"volume": 23.87, "a": 6.413, "b": 11.219, "c": 7.144, "β": 111.76}, "minus_measured": {"volume": 2.12, "a": 0.135, "b": 0.128, "c": 0.451, "β": 0.7}, "volume_above_measured_percent": 9.8}, {"method": "optB86b-vdW", "program": "VASP 6.6.1", "values": {"volume": 21.58, "a": 6.246, "b": 11.107, "c": 6.662, "β": 110.98}, "minus_measured": {"volume": -0.17, "a": -0.032, "b": 0.016, "c": -0.031, "β": -0.08}, "volume_above_measured_percent": -0.8}, {"method": "optB88-vdW", "program": "VASP 6.6.1", "values": {"volume": 21.89, "a": 6.284, "b": 11.178, "c": 6.682, "β": 111.12}, "minus_measured": {"volume": 0.14, "a": 0.006, "b": 0.087, "c": -0.011, "β": 0.06}, "volume_above_measured_percent": 0.7}, {"method": "PBE+D3", "program": "our DFT code", "values": {"volume": 21.34, "a": 6.219, "b": 11.087, "c": 6.627, "β": 110.89}, "minus_measured": {"volume": -0.41, "a": -0.059, "b": -0.004, "c": -0.066, "β": -0.17}, "volume_above_measured_percent": -1.8, "vCPU_hours": 0.068, "longest_run": "Our DFT code, PBE+D3 single point with band energies (10 atoms, 48 k-points, bands at 118 k-points): 14 s on 4 vCPUs (AMD EPYC)"}, {"method": "rev-vdW-DF2", "program": "VASP 6.6.1", "values": {"volume": 21.61, "a": 6.248, "b": 11.116, "c": 6.66, "β": 110.88}, "minus_measured": {"volume": -0.14, "a": -0.03, "b": 0.025, "c": -0.033, "β": -0.18}, "volume_above_measured_percent": -0.6}, {"method": "revPBE+D3", "program": "our DFT code", "values": {"volume": 20.52, "a": 6.166, "b": 11.055, "c": 6.454, "β": 111.07}, "minus_measured": {"volume": -1.23, "a": -0.112, "b": -0.036, "c": -0.239, "β": 0.01}, "volume_above_measured_percent": -5.6, "vCPU_hours": 0.12, "longest_run": "Our DFT code, revPBE+D3 single point with band energies (10 atoms, 48 k-points, bands at 119 k-points): 24 s on 4 vCPUs (AMD EPYC)"}, {"method": "rVV10", "program": "VASP 6.6.1", "values": {"volume": 21.97, "a": 6.304, "b": 11.257, "c": 6.629, "β": 110.91}, "minus_measured": {"volume": 0.22, "a": 0.026, "b": 0.166, "c": -0.064, "β": -0.15}, "volume_above_measured_percent": 1.0}, {"method": "vdW-DF-cx", "program": "VASP 6.6.1", "values": {"volume": 21.49, "a": 6.216, "b": 11.058, "c": 6.688, "β": 110.8}, "minus_measured": {"volume": -0.26, "a": -0.062, "b": -0.033, "c": -0.005, "β": -0.26}, "volume_above_measured_percent": -1.2}, {"method": "vdW-DF2", "program": "VASP 6.6.1", "values": {"volume": 23.79, "a": 6.468, "b": 11.459, "c": 6.902, "β": 111.55}, "minus_measured": {"volume": 2.04, "a": 0.19, "b": 0.368, "c": 0.209, "β": 0.49}, "volume_above_measured_percent": 9.4}, {"method": "vdW-DF3-opt2", "program": "VASP 6.6.1", "values": {"volume": 21.32, "a": 6.226, "b": 11.101, "c": 6.597, "β": 110.76}, "minus_measured": {"volume": -0.43, "a": -0.052, "b": 0.01, "c": -0.096, "β": -0.3}, "volume_above_measured_percent": -2.0}], "meta-GGAs": [{"method": "LAK", "program": "VASP 6.6.1", "values": {"volume": 22.82, "a": 6.382, "b": 11.252, "c": 6.812, "β": 111.11}, "minus_measured": {"volume": 1.07, "a": 0.104, "b": 0.161, "c": 0.119, "β": 0.05}, "volume_above_measured_percent": 4.9}, {"method": "MS2", "program": "VASP 6.6.1", "values": {"volume": 23.97, "a": 6.313, "b": 11.117, "c": 7.292, "β": 110.51}, "minus_measured": {"volume": 2.22, "a": 0.035, "b": 0.026, "c": 0.599, "β": -0.55}, "volume_above_measured_percent": 10.2}, {"method": "revTPSS", "program": "VASP 6.6.1", "caution": "Some of these results are doubtful; see the notes after them.", "values": {"volume": 28.77, "a": 6.309, "b": 11.103, "c": 8.683, "β": 108.92}, "minus_measured": {"volume": 7.02, "a": 0.031, "b": 0.012, "c": 1.99, "β": -2.14}, "volume_above_measured_percent": 32.3}, {"method": "r²SCAN", "program": "our DFT code", "values": {"volume": 23.06, "a": 6.317, "b": 11.14, "c": 7.008, "β": 110.75}, "minus_measured": {"volume": 1.31, "a": 0.039, "b": 0.049, "c": 0.315, "β": -0.31}, "volume_above_measured_percent": 6.0, "vCPU_hours": 0.11, "longest_run": "Our DFT code, r²SCAN relaxation (10 atoms, 45 k-points, 8 steps): 15 s on 4 vCPUs (AMD EPYC)"}, {"method": "r²SCAN", "program": "VASP 6.6.1", "values": {"volume": 23.02, "a": 6.315, "b": 11.14, "c": 6.995, "β": 110.68}, "minus_measured": {"volume": 1.27, "a": 0.037, "b": 0.049, "c": 0.302, "β": -0.38}, "volume_above_measured_percent": 5.9}, {"method": "r²SCAN", "program": "ABINIT 10.8.3", "values": {"volume": 23.06, "a": 6.316, "b": 11.147, "c": 7, "β": 110.61}, "minus_measured": {"volume": 1.31, "a": 0.038, "b": 0.056, "c": 0.307, "β": -0.45}, "volume_above_measured_percent": 6.1}, {"method": "r²SCAN+D3", "program": "our DFT code", "values": {"volume": 21.62, "a": 6.256, "b": 11.104, "c": 6.665, "β": 110.94}, "minus_measured": {"volume": -0.13, "a": -0.022, "b": 0.013, "c": -0.028, "β": -0.12}, "volume_above_measured_percent": -0.6, "vCPU_hours": 0.11, "longest_run": "Our DFT code, r²SCAN+D3 single point with band energies (10 atoms, 48 k-points, bands at 28 k-points): 15 s on 4 vCPUs (AMD EPYC)"}, {"method": "r²SCAN+D4", "program": "our DFT code", "values": {"volume": 22.02, "a": 6.277, "b": 11.117, "c": 6.753, "β": 110.88}, "minus_measured": {"volume": 0.27, "a": -0.001, "b": 0.026, "c": 0.06, "β": -0.18}, "volume_above_measured_percent": 1.3, "vCPU_hours": 0.12, "longest_run": "Our DFT code, r²SCAN+D4 relaxation (10 atoms, 45 k-points, 8 steps): 15 s on 4 vCPUs (AMD EPYC)"}, {"method": "r²SCAN+rVV10", "program": "our DFT code", "values": {"volume": 21.65, "a": 6.258, "b": 11.107, "c": 6.666, "β": 110.84}, "minus_measured": {"volume": -0.1, "a": -0.02, "b": 0.016, "c": -0.027, "β": -0.22}, "volume_above_measured_percent": -0.4, "vCPU_hours": 0.14, "longest_run": "Our DFT code, r²SCAN+rVV10 single point with band energies (10 atoms, 45 k-points, bands at 28 k-points): 15 s on 4 vCPUs (AMD EPYC)"}, {"method": "r²SCAN-L", "program": "VASP 6.6.1", "values": {"volume": 22.76, "a": 6.306, "b": 11.135, "c": 6.941, "β": 110.91}, "minus_measured": {"volume": 1.01, "a": 0.028, "b": 0.044, "c": 0.248, "β": -0.15}, "volume_above_measured_percent": 4.7}, {"method": "SCAN", "program": "VASP 6.6.1", "values": {"volume": 22.4, "a": 6.299, "b": 11.12, "c": 6.849, "β": 110.97}, "minus_measured": {"volume": 0.65, "a": 0.021, "b": 0.029, "c": 0.156, "β": -0.09}, "volume_above_measured_percent": 3.0}], "hybrid functionals": [{"method": "B3LYP", "program": "our DFT code", "caution": "Some of these results are doubtful; see the notes after them.", "values": {"volume": 38.29}, "minus_measured": {"volume": 16.54}, "volume_above_measured_percent": 76.1, "vCPU_hours": 1.2, "longest_run": "Our DFT code, B3LYP relaxation (10 atoms, 3×3×3 k-mesh, 19 steps): 3.5 min on 16 vCPUs (AMD EPYC)"}, {"method": "HSE06", "program": "our DFT code", "caution": "Some of these results are doubtful; see the notes after them.", "values": {"volume": 26.21, "a": 6.322, "b": 11.076, "c": 8.117, "β": 112.72}, "minus_measured": {"volume": 4.46, "a": 0.044, "b": -0.015, "c": 1.424, "β": 1.66}, "volume_above_measured_percent": 20.6, "vCPU_hours": 0.43, "longest_run": "Our DFT code, HSE06 relaxation (10 atoms, 3×3×3 k-mesh, 12 steps): 38 s on 16 vCPUs (AMD EPYC)"}, {"method": "HSE06+D3", "program": "our DFT code", "values": {"volume": 20.6, "a": 6.168, "b": 10.979, "c": 6.522, "β": 111.11}, "minus_measured": {"volume": -1.15, "a": -0.11, "b": -0.112, "c": -0.171, "β": 0.05}, "volume_above_measured_percent": -5.3, "vCPU_hours": 0.38, "longest_run": "Our DFT code, HSE06+D3 relaxation (10 atoms, 3×3×3 k-mesh, 7 steps): 28 s on 16 vCPUs (Intel Xeon)"}, {"method": "HSEsol", "program": "our DFT code", "values": {"volume": 23.09, "a": 6.216, "b": 10.976, "c": 7.21, "β": 110.16}, "minus_measured": {"volume": 1.34, "a": -0.062, "b": -0.115, "c": 0.517, "β": -0.9}, "volume_above_measured_percent": 6.2, "vCPU_hours": 1.8, "longest_run": "Our DFT code, HSEsol relaxation (10 atoms, 3×3×3 k-mesh, 10 steps): 5.7 min on 16 vCPUs (Intel Xeon)"}, {"method": "PBE0", "program": "our DFT code", "caution": "Some of these results are doubtful; see the notes after them.", "values": {"volume": 26.19, "a": 6.32, "b": 11.074, "c": 8.098, "β": 112.44}, "minus_measured": {"volume": 4.44, "a": 0.042, "b": -0.017, "c": 1.405, "β": 1.38}, "volume_above_measured_percent": 20.5, "vCPU_hours": 0.57, "longest_run": "Our DFT code, PBE0 relaxation (10 atoms, 3×3×3 k-mesh, 12 steps): 58 s on 16 vCPUs (AMD EPYC)"}, {"method": "r²SCAN0", "program": "our DFT code", "values": {"volume": 22.93, "a": 6.299, "b": 11.059, "c": 7.043, "β": 110.86}, "minus_measured": {"volume": 1.18, "a": 0.021, "b": -0.032, "c": 0.35, "β": -0.2}, "volume_above_measured_percent": 5.4, "vCPU_hours": 0.46, "longest_run": "Our DFT code, r²SCAN0 relaxation (10 atoms, 3×3×3 k-mesh, 6 steps): 36 s on 16 vCPUs (AMD EPYC)"}, {"method": "r²SCANh", "program": "our DFT code", "values": {"volume": 23.01, "a": 6.31, "b": 11.106, "c": 7.026, "β": 110.82}, "minus_measured": {"volume": 1.26, "a": 0.032, "b": 0.015, "c": 0.333, "β": -0.24}, "volume_above_measured_percent": 5.8, "vCPU_hours": 0.33, "longest_run": "Our DFT code, r²SCANh relaxation (10 atoms, 3×3×3 k-mesh, 6 steps): 26 s on 16 vCPUs (Intel Xeon)"}]}, "without_a_value": [{"methods": ["HSE06 in VASP"], "why": "It gave no result. The structure did not settle into a minimum in HSE06."}, {"methods": ["AM05 in VASP"], "why": "It gave no result. The electrons did not reach self-consistency."}, {"methods": ["OFR2 in VASP"], "why": "Our set-up doesn't run it."}], "notes_on_the_results": {"notes_on_several_methods": [{"methods": ["BLYP", "PBE", "revPBE", "RPBE", "revTPSS", "B3LYP", "HSE06", "PBE0"], "note": "Its relaxation moved far from the starting structure, so its bonding may differ from the real crystal's."}, {"methods": ["BLYP", "PBE", "revPBE", "RPBE", "revTPSS", "B3LYP", "HSE06", "PBE0"], "note": "Its layers, chains or molecules are all but unbound in this functional, so its volume probably depends on where the relaxation stopped."}]}}